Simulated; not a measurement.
{"formula": "RuAl", "space_group": "Pm-3m", "property": "stiffness", "units": {"bulk modulus": "GPa", "isotropic shear modulus": "GPa", "isotropic Young's modulus": "GPa", "hardness": "GPa"}, "notes": ["Crystals usually soften as they warm, so a modulus that is measured at room temperature tends to lie below the true one at 0 K.", "A hardness depends on the load, and on the sample's defects and grain size.", "The starting structure is a measured one from the Crystallography Open Database, with 2 atoms in the primitive cell.", "Each ground state has the lowest of a few collinear magnetic orders, which needn't be the real crystal's.", "A method without structure_from relaxed the crystal itself. Its time sums all of its runs on this crystal, with any search of magnetic orders. A method with structure_from starts from that ground state, whose runs its time leaves out, and so does one with relaxed_again_from, which then relaxes the crystal by its own method. Runs on elements and free atoms, which many crystals share, are mostly left out too. Machines differ, so like runs' times can differ severalfold. K-points are counted before symmetry."], "caution": "Some of these results are doubtful; see the notes after them.", "measured": [{"quantity": "bulk modulus", "value": 208, "conditions": "on a polycrystal", "source": "quoted by Mehl et al., 1994"}, {"quantity": "isotropic shear modulus", "value": 106, "conditions": "on a polycrystal", "source": "quoted by Mehl et al., 1994"}, {"quantity": "isotropic Young's modulus", "value": 267, "conditions": "on a bulk sample", "source": "quoted by Ott et al., Advanced Engineering Materials, 2024"}, {"quantity": "isotropic Poisson's ratio", "value": 0.28, "conditions": "on a polycrystal", "source": "quoted by Mehl et al., 1994"}, {"quantity": "hardness", "value": 3.04, "conditions": "roughly, a Vickers microhardness, on a bulk sample", "source": "quoted by Ott et al., Advanced Engineering Materials, 2024"}], "calculated": {"learned potentials": [{"method": "PET-MAD, Reuss's bound at 300 K, on a structure that the potential relaxed and DFT didn't", "program": "the learned potential PET-MAD", "relaxed_again_from": "r²SCAN", "calculation": "quasi-harmonic phonons in a learned potential", "values": {"bulk modulus": 194}, "details": {"bulk modulus": "and 202.5 at 0 K without vibrations"}, "minus_measured": {"bulk modulus": -14}, "vCPU_hours": 0.044, "longest_run": "The learned potential PET-MAD, relaxation, and quasi-harmonic phonons in supercells (2-atom unit cell): 29 s on 4 vCPUs (Intel Xeon)"}, {"method": "PET-OMAD, Reuss's bound at 300 K, on a structure that the potential relaxed and DFT didn't", "program": "the learned potential PET-OMAD", "relaxed_again_from": "r²SCAN", "calculation": "quasi-harmonic phonons in a learned potential", "values": {"bulk modulus": 198}, "details": {"bulk modulus": "and 205.0 at 0 K without vibrations"}, "minus_measured": {"bulk modulus": -10}, "vCPU_hours": 0.032, "longest_run": "The learned potential PET-OMAD, relaxation, and quasi-harmonic phonons in supercells (2-atom unit cell): 21 s on 4 vCPUs (Intel Xeon)"}, {"method": "PET-OMat, Reuss's bound at 300 K, on a structure that the potential relaxed and DFT didn't", "program": "the learned potential PET-OMat", "relaxed_again_from": "r²SCAN", "calculation": "quasi-harmonic phonons in a learned potential", "values": {"bulk modulus": 188}, "details": {"bulk modulus": "and 195.0 at 0 K without vibrations"}, "minus_measured": {"bulk modulus": -20}, "vCPU_hours": 0.036, "longest_run": "The learned potential PET-OMat, relaxation, and quasi-harmonic phonons in supercells (2-atom unit cell): 21 s on 4 vCPUs (Intel Xeon)"}], "the local density approximation": [{"method": "LDA", "program": "our DFT code", "structure_from": "LDA", "calculation": "small strains", "values": {"bulk modulus": 234, "isotropic shear modulus": 119, "isotropic Young's modulus": 304, "isotropic Poisson's ratio": 0.283}, "minus_measured": {"bulk modulus": 26, "isotropic shear modulus": 13, "isotropic Young's modulus": 37, "isotropic Poisson's ratio": 0.003}, "vCPU_hours": 0.031, "longest_run": "Our DFT code, LDA relaxation in a fixed cell for the elastic constants (2 atoms, 28×28×28 k-mesh, 1 step): 4 s on 16 vCPUs (AMD EPYC)"}], "GGAs": [{"method": "AM05", "program": "VASP 6.6.1", "structure_from": "AM05", "calculation": "small strains", "values": {"bulk modulus": 222, "isotropic shear modulus": 117, "isotropic Young's modulus": 298, "isotropic Poisson's ratio": 0.276}, "minus_measured": {"bulk modulus": 14, "isotropic shear modulus": 11, "isotropic Young's modulus": 31, "isotropic Poisson's ratio": -0.004}}, {"method": "BLYP", "program": "our DFT code", "structure_from": "BLYP", "calculation": "small strains", "values": {"bulk modulus": 184, "isotropic shear modulus": 88.8, "isotropic Young's modulus": 230, "isotropic Poisson's ratio": 0.292}, "minus_measured": {"bulk modulus": -24, "isotropic shear modulus": -17.2, "isotropic Young's modulus": -37, "isotropic Poisson's ratio": 0.012}, "vCPU_hours": 0.053, "longest_run": "Our DFT code, BLYP relaxation in a fixed cell for the elastic constants (2 atoms, 27×27×27 k-mesh, 1 step): 8 s on 16 vCPUs (AMD EPYC)"}, {"method": "PBE", "program": "our DFT code", "structure_from": "PBE", "calculation": "small strains", "values": {"bulk modulus": 205, "isotropic shear modulus": 106, "isotropic Young's modulus": 271, "isotropic Poisson's ratio": 0.279}, "minus_measured": {"bulk modulus": -3, "isotropic shear modulus": 0, "isotropic Young's modulus": 4, "isotropic Poisson's ratio": -0.001}, "vCPU_hours": 0.071, "longest_run": "Our DFT code, PBE relaxation in a fixed cell for the elastic constants (2 atoms, 27×27×27 k-mesh, 1 step): 9 s on 16 vCPUs (Intel Xeon)"}, {"method": "PBEsol", "program": "our DFT code", "structure_from": "PBEsol", "calculation": "small strains", "values": {"bulk modulus": 221, "isotropic shear modulus": 115, "isotropic Young's modulus": 293, "isotropic Poisson's ratio": 0.279}, "minus_measured": {"bulk modulus": 13, "isotropic shear modulus": 9, "isotropic Young's modulus": 26, "isotropic Poisson's ratio": -0.001}, "vCPU_hours": 0.027, "longest_run": "Our DFT code, PBEsol relaxation in a fixed cell for the elastic constants (2 atoms, 27×27×27 k-mesh, 1 step): 3 s on 16 vCPUs (AMD EPYC)"}, {"method": "PBEsol, Reuss's bound at 300 K, on the crystal relaxed again in that", "program": "Our DFT code; the learned potential PET-OMAD; the learned potential PET-MAD; the learned potential PET-OMat", "relaxed_again_from": "r²SCAN", "calculation": "quasi-harmonic phonons", "notes": ["Learned potentials only chose its wavevectors and screened its stability."], "values": {"bulk modulus": 212}, "details": {"bulk modulus": "and 218.8 at 0 K without vibrations"}, "minus_measured": {"bulk modulus": 4}, "vCPU_hours": 0.22, "longest_run": "Our DFT code, PBEsol single point (8 atoms, 280 k-points): 19 s on 4 vCPUs (Intel Xeon)"}, {"method": "revPBE", "program": "our DFT code", "structure_from": "revPBE", "calculation": "small strains", "values": {"bulk modulus": 198, "isotropic shear modulus": 103, "isotropic Young's modulus": 264, "isotropic Poisson's ratio": 0.278}, "minus_measured": {"bulk modulus": -10, "isotropic shear modulus": -3, "isotropic Young's modulus": -3, "isotropic Poisson's ratio": -0.002}, "vCPU_hours": 0.058, "longest_run": "Our DFT code, revPBE relaxation in a fixed cell for the elastic constants (2 atoms, 27×27×27 k-mesh, 1 step): 7 s on 16 vCPUs (AMD EPYC)"}, {"method": "RPBE", "program": "our DFT code", "structure_from": "RPBE", "calculation": "small strains", "values": {"bulk modulus": 195, "isotropic shear modulus": 102, "isotropic Young's modulus": 261, "isotropic Poisson's ratio": 0.277}, "minus_measured": {"bulk modulus": -13, "isotropic shear modulus": -4, "isotropic Young's modulus": -6, "isotropic Poisson's ratio": -0.003}, "vCPU_hours": 0.04, "longest_run": "Our DFT code, RPBE relaxation in a fixed cell for the elastic constants (2 atoms, 27×27×27 k-mesh, 1 step): 6 s on 16 vCPUs (Intel Xeon)"}], "GGAs with dispersion forces": [{"method": "BEEF-vdW", "program": "VASP 6.6.1", "structure_from": "BEEF-vdW", "calculation": "small strains", "values": {"bulk modulus": 200, "isotropic shear modulus": 105, "isotropic Young's modulus": 268, "isotropic Poisson's ratio": 0.276}, "minus_measured": {"bulk modulus": -8, "isotropic shear modulus": -1, "isotropic Young's modulus": 1, "isotropic Poisson's ratio": -0.004}}, {"method": "optB86b-vdW", "program": "VASP 6.6.1", "structure_from": "optB86b-vdW", "calculation": "small strains", "values": {"bulk modulus": 213, "isotropic shear modulus": 109, "isotropic Young's modulus": 279, "isotropic Poisson's ratio": 0.281}, "minus_measured": {"bulk modulus": 5, "isotropic shear modulus": 3, "isotropic Young's modulus": 12, "isotropic Poisson's ratio": 0.001}}, {"method": "optB88-vdW", "program": "VASP 6.6.1", "structure_from": "optB88-vdW", "calculation": "small strains", "values": {"bulk modulus": 205, "isotropic shear modulus": 102, "isotropic Young's modulus": 263, "isotropic Poisson's ratio": 0.286}, "minus_measured": {"bulk modulus": -3, "isotropic shear modulus": -4, "isotropic Young's modulus": -4, "isotropic Poisson's ratio": 0.006}}, {"method": "PBE+D3", "program": "our DFT code", "structure_from": "PBE+D3", "calculation": "small strains", "values": {"bulk modulus": 221, "isotropic shear modulus": 117, "isotropic Young's modulus": 298, "isotropic Poisson's ratio": 0.275}, "minus_measured": {"bulk modulus": 13, "isotropic shear modulus": 11, "isotropic Young's modulus": 31, "isotropic Poisson's ratio": -0.005}, "vCPU_hours": 0.036, "longest_run": "Our DFT code, PBE+D3 relaxation in a fixed cell for the elastic constants (2 atoms, 27×27×27 k-mesh, 1 step): 4 s on 16 vCPUs (AMD EPYC)"}, {"method": "rev-vdW-DF2", "program": "VASP 6.6.1", "structure_from": "rev-vdW-DF2", "calculation": "small strains", "values": {"bulk modulus": 212, "isotropic shear modulus": 108, "isotropic Young's modulus": 277, "isotropic Poisson's ratio": 0.281}, "minus_measured": {"bulk modulus": 4, "isotropic shear modulus": 2, "isotropic Young's modulus": 10, "isotropic Poisson's ratio": 0.001}}, {"method": "revPBE+D3", "program": "our DFT code", "structure_from": "revPBE+D3", "calculation": "small strains", "values": {"bulk modulus": 228, "isotropic shear modulus": 124, "isotropic Young's modulus": 315, "isotropic Poisson's ratio": 0.269}, "minus_measured": {"bulk modulus": 20, "isotropic shear modulus": 18, "isotropic Young's modulus": 48, "isotropic Poisson's ratio": -0.011}, "vCPU_hours": 0.049, "longest_run": "Our DFT code, revPBE+D3 relaxation in a fixed cell for the elastic constants (2 atoms, 28×28×28 k-mesh, 1 step): 7 s on 16 vCPUs (AMD EPYC)"}, {"method": "rVV10", "program": "VASP 6.6.1", "structure_from": "rVV10", "calculation": "small strains", "values": {"bulk modulus": 199, "isotropic shear modulus": 103, "isotropic Young's modulus": 265, "isotropic Poisson's ratio": 0.279}, "minus_measured": {"bulk modulus": -9, "isotropic shear modulus": -3, "isotropic Young's modulus": -2, "isotropic Poisson's ratio": -0.001}}, {"method": "vdW-DF-cx", "program": "VASP 6.6.1", "structure_from": "vdW-DF-cx", "calculation": "small strains", "values": {"bulk modulus": 218, "isotropic shear modulus": 112, "isotropic Young's modulus": 288, "isotropic Poisson's ratio": 0.28}, "minus_measured": {"bulk modulus": 10, "isotropic shear modulus": 6, "isotropic Young's modulus": 21, "isotropic Poisson's ratio": 0.0}}, {"method": "vdW-DF2", "program": "VASP 6.6.1", "structure_from": "vdW-DF2", "calculation": "small strains", "values": {"bulk modulus": 176, "isotropic shear modulus": 87.9, "isotropic Young's modulus": 226, "isotropic Poisson's ratio": 0.286}, "minus_measured": {"bulk modulus": -32, "isotropic shear modulus": -18.1, "isotropic Young's modulus": -41, "isotropic Poisson's ratio": 0.006}}, {"method": "vdW-DF3-opt2", "program": "VASP 6.6.1", "structure_from": "vdW-DF3-opt2", "calculation": "small strains", "values": {"bulk modulus": 213, "isotropic shear modulus": 109, "isotropic Young's modulus": 280, "isotropic Poisson's ratio": 0.282}, "minus_measured": {"bulk modulus": 5, "isotropic shear modulus": 3, "isotropic Young's modulus": 13, "isotropic Poisson's ratio": 0.002}}], "meta-GGAs": [{"method": "LAK", "program": "VASP 6.6.1", "structure_from": "LAK", "calculation": "small strains", "values": {"bulk modulus": 207, "isotropic shear modulus": 109, "isotropic Young's modulus": 277, "isotropic Poisson's ratio": 0.277}, "minus_measured": {"bulk modulus": -1, "isotropic shear modulus": 3, "isotropic Young's modulus": 10, "isotropic Poisson's ratio": -0.003}}, {"method": "MS2", "program": "VASP 6.6.1", "structure_from": "MS2", "calculation": "small strains", "values": {"bulk modulus": 222, "isotropic shear modulus": 116, "isotropic Young's modulus": 297, "isotropic Poisson's ratio": 0.278}, "minus_measured": {"bulk modulus": 14, "isotropic shear modulus": 10, "isotropic Young's modulus": 30, "isotropic Poisson's ratio": -0.002}}, {"method": "OFR2", "program": "VASP 6.6.1", "structure_from": "OFR2", "calculation": "small strains", "values": {"bulk modulus": 222, "isotropic shear modulus": 113, "isotropic Young's modulus": 289, "isotropic Poisson's ratio": 0.283}, "minus_measured": {"bulk modulus": 14, "isotropic shear modulus": 7, "isotropic Young's modulus": 22, "isotropic Poisson's ratio": 0.003}}, {"method": "revTPSS", "program": "VASP 6.6.1", "structure_from": "revTPSS", "calculation": "small strains", "values": {"bulk modulus": 222, "isotropic shear modulus": 117, "isotropic Young's modulus": 298, "isotropic Poisson's ratio": 0.276}, "minus_measured": {"bulk modulus": 14, "isotropic shear modulus": 11, "isotropic Young's modulus": 31, "isotropic Poisson's ratio": -0.004}}, {"method": "r²SCAN", "program": "our DFT code", "structure_from": "r²SCAN", "calculation": "small strains", "values": {"bulk modulus": 223, "isotropic shear modulus": 116, "isotropic Young's modulus": 297, "isotropic Poisson's ratio": 0.278}, "minus_measured": {"bulk modulus": 15, "isotropic shear modulus": 10, "isotropic Young's modulus": 30, "isotropic Poisson's ratio": -0.002}, "vCPU_hours": 0.15, "longest_run": "Our DFT code, r²SCAN relaxation in a fixed cell for the elastic constants (2 atoms, 27×27×27 k-mesh, 1 step): 17 s on 16 vCPUs (AMD EPYC)"}, {"method": "r²SCAN", "program": "VASP 6.6.1", "structure_from": "r²SCAN", "calculation": "small strains", "values": {"bulk modulus": 223, "isotropic shear modulus": 116, "isotropic Young's modulus": 297, "isotropic Poisson's ratio": 0.278}, "minus_measured": {"bulk modulus": 15, "isotropic shear modulus": 10, "isotropic Young's modulus": 30, "isotropic Poisson's ratio": -0.002}}, {"method": "r²SCAN+D3", "program": "our DFT code", "structure_from": "r²SCAN+D3", "calculation": "small strains", "values": {"bulk modulus": 230, "isotropic shear modulus": 121, "isotropic Young's modulus": 309, "isotropic Poisson's ratio": 0.276}, "minus_measured": {"bulk modulus": 22, "isotropic shear modulus": 15, "isotropic Young's modulus": 42, "isotropic Poisson's ratio": -0.004}, "vCPU_hours": 0.062, "longest_run": "Our DFT code, r²SCAN+D3 relaxation in a fixed cell for the elastic constants (2 atoms, 27×27×27 k-mesh, 1 step): 7 s on 16 vCPUs (AMD EPYC)"}, {"method": "r²SCAN+D4", "program": "our DFT code", "structure_from": "r²SCAN+D4", "calculation": "small strains", "values": {"bulk modulus": 227, "isotropic shear modulus": 119, "isotropic Young's modulus": 304, "isotropic Poisson's ratio": 0.277}, "minus_measured": {"bulk modulus": 19, "isotropic shear modulus": 13, "isotropic Young's modulus": 37, "isotropic Poisson's ratio": -0.003}, "vCPU_hours": 0.12, "longest_run": "Our DFT code, r²SCAN+D4 relaxation in a fixed cell for the elastic constants (2 atoms, 27×27×27 k-mesh, 1 step): 15 s on 16 vCPUs (Intel Xeon)"}, {"method": "r²SCAN+rVV10", "program": "our DFT code", "structure_from": "r²SCAN+rVV10", "calculation": "small strains", "values": {"bulk modulus": 227, "isotropic shear modulus": 119, "isotropic Young's modulus": 303, "isotropic Poisson's ratio": 0.277}, "minus_measured": {"bulk modulus": 19, "isotropic shear modulus": 13, "isotropic Young's modulus": 36, "isotropic Poisson's ratio": -0.003}, "vCPU_hours": 0.12, "longest_run": "Our DFT code, r²SCAN+rVV10 relaxation in a fixed cell for the elastic constants (2 atoms, 27×27×27 k-mesh, 1 step): 15 s on 16 vCPUs (Intel Xeon)"}, {"method": "r²SCAN, Reuss's bound at 300 K", "program": "Our DFT code; the learned potential PET-OMAD; the learned potential PET-MAD; the learned potential PET-OMat", "structure_from": "r²SCAN", "calculation": "quasi-harmonic phonons", "notes": ["Learned potentials only chose its wavevectors and screened its stability."], "values": {"bulk modulus": 213}, "details": {"bulk modulus": "and 220.2 at 0 K without vibrations"}, "minus_measured": {"bulk modulus": 5}, "vCPU_hours": 0.46, "longest_run": "Our DFT code, r²SCAN single point (8 atoms, 256 k-points): 36 s on 4 vCPUs (AMD EPYC)"}, {"method": "SCAN", "program": "VASP 6.6.1", "structure_from": "SCAN", "calculation": "small strains", "values": {"bulk modulus": 235, "isotropic shear modulus": 125, "isotropic Young's modulus": 319, "isotropic Poisson's ratio": 0.274}, "minus_measured": {"bulk modulus": 27, "isotropic shear modulus": 19, "isotropic Young's modulus": 52, "isotropic Poisson's ratio": -0.006}}], "hybrid functionals": [{"method": "B3LYP", "program": "our DFT code", "structure_from": "B3LYP", "calculation": "small strains in a hybrid", "notes": ["Our DFT code strained the relaxed crystal in B3LYP. Its stresses are corrected for a coarse k-mesh by runs of r²SCAN.", "With unscreened exchange a metal's shear constants may be further off."], "caution": "Some of these results are doubtful; see the notes after them.", "values": {"bulk modulus": 206, "isotropic shear modulus": 92.4, "isotropic Young's modulus": 241, "isotropic Poisson's ratio": 0.305}, "minus_measured": {"bulk modulus": -2, "isotropic shear modulus": -13.6, "isotropic Young's modulus": -26, "isotropic Poisson's ratio": 0.025}, "vCPU_hours": 0.91, "longest_run": "Our DFT code, B3LYP single point for the elastic constants (2 atoms, 2,000 k-points): 84 s on 16 vCPUs (Intel Xeon)", "notes_on_the_results": {"notes": ["With 2,000 k-points on the coarse mesh in place of 1,458, the bulk and shear moduli are 207 and 101 GPa, and single strains' stiffnesses move by up to 11%."]}}, {"method": "HSE06", "program": "our DFT code", "structure_from": "HSE06", "calculation": "small strains in HSE06", "magnetic_order_of_its_ground_state": "ferromagnetic", "caution": "Some of these results are doubtful; see the notes after them.", "values": {"bulk modulus": 226, "isotropic shear modulus": 116, "isotropic Young's modulus": 297, "isotropic Poisson's ratio": 0.282}, "minus_measured": {"bulk modulus": 18, "isotropic shear modulus": 10, "isotropic Young's modulus": 30, "isotropic Poisson's ratio": 0.002}, "vCPU_hours": 6.4, "longest_run": "Our DFT code, HSE06 relaxation in a fixed cell for the elastic constants (2 atoms, 13×13×13 k-mesh, spin-polarised, 1 step): 5.3 min on 16 vCPUs (Intel Xeon)", "notes_on_the_results": {"notes": ["Our DFT code strained the relaxed crystal in HSE06. Its largest moment is 0.21 μB. Its stresses are corrected for a coarse k-mesh by runs of r²SCAN.", "With 2,916 k-points on the coarse mesh in place of 2,197, the bulk and shear moduli are 227 and 114 GPa, and single strains' stiffnesses move by up to 4%."]}}, {"method": "HSE06+D3", "program": "our DFT code", "structure_from": "HSE06+D3", "calculation": "small strains in HSE06", "magnetic_order_of_its_ground_state": "ferromagnetic", "caution": "Some of these results are doubtful; see the notes after them.", "values": {"bulk modulus": 248, "isotropic shear modulus": 132, "isotropic Young's modulus": 336, "isotropic Poisson's ratio": 0.274}, "minus_measured": {"bulk modulus": 40, "isotropic shear modulus": 26, "isotropic Young's modulus": 69, "isotropic Poisson's ratio": -0.006}, "vCPU_hours": 5.8, "longest_run": "Our DFT code, HSE06+D3 single point for the elastic constants (2 atoms, 2,916 k-points, spin-polarised): 3.5 min on 16 vCPUs (AMD EPYC)", "notes_on_the_results": {"notes": ["Our DFT code strained the relaxed crystal in HSE06+D3. Its largest moment is 0.18 μB. Its stresses are corrected for a coarse k-mesh by runs of r²SCAN+rVV10.", "With 2,916 k-points on the coarse mesh in place of 2,197, the bulk and shear moduli are 247 and 130 GPa, and single strains' stiffnesses move by up to 3%."]}}, {"method": "HSEsol", "program": "our DFT code", "structure_from": "HSEsol", "calculation": "small strains in a hybrid", "magnetic_order_of_its_ground_state": "ferromagnetic", "caution": "Some of these results are doubtful; see the notes after them.", "values": {"bulk modulus": 237, "isotropic shear modulus": 122, "isotropic Young's modulus": 313, "isotropic Poisson's ratio": 0.28}, "minus_measured": {"bulk modulus": 29, "isotropic shear modulus": 16, "isotropic Young's modulus": 46, "isotropic Poisson's ratio": 0.0}, "vCPU_hours": 6.5, "longest_run": "Our DFT code, HSEsol relaxation in a fixed cell for the elastic constants (2 atoms, 13×13×13 k-mesh, spin-polarised, 1 step): 4.5 min on 16 vCPUs (AMD EPYC)", "notes_on_the_results": {"notes": ["Our DFT code strained the relaxed crystal in HSEsol. Its largest moment is 0.19 μB. Its stresses are corrected for a coarse k-mesh by runs of r²SCAN.", "With 2,916 k-points on the coarse mesh in place of 2,197, the bulk and shear moduli are 235 and 121 GPa, and single strains' stiffnesses move by up to 3%."]}}, {"method": "r²SCANh", "program": "our DFT code", "structure_from": "r²SCANh", "calculation": "small strains in a hybrid", "notes": ["Our DFT code strained the relaxed crystal in r²SCANh. Its stresses are corrected for a coarse k-mesh by runs of r²SCAN.", "With unscreened exchange a metal's shear constants may be further off."], "caution": "Some of these results are doubtful; see the notes after them.", "values": {"bulk modulus": 230, "isotropic shear modulus": 119, "isotropic Young's modulus": 304, "isotropic Poisson's ratio": 0.28}, "minus_measured": {"bulk modulus": 22, "isotropic shear modulus": 13, "isotropic Young's modulus": 37, "isotropic Poisson's ratio": 0.0}, "vCPU_hours": 2.2, "longest_run": "Our DFT code, r²SCANh relaxation in a fixed cell for the elastic constants (2 atoms, 13×13×13 k-mesh, 1 step): 4.0 min on 16 vCPUs (AMD EPYC)", "notes_on_the_results": {"notes": ["With 2,916 k-points on the coarse mesh in place of 2,197, the bulk and shear moduli are 230 and 116 GPa, and single strains' stiffnesses move by up to 4%."]}}], "the RPA": [{"method": "RPA", "program": "VASP 6.6.1; our DFT code", "structure_from": "r²SCAN", "calculation": "the RPA on the bulk modulus", "uncertainty_of_the_calculation": {"bulk modulus": 16}, "values": {"bulk modulus": 207}, "minus_measured": {"bulk modulus": -1}}]}, "without_a_value": [{"methods": ["small strains in a hybrid, on PBE0 in our DFT code"], "why": "It ran, and gave no value of this that we count. Its report says: There are no reliable elastic constants in PBE0. A strained cell lies 1.2 meV per atom lower than it would if its stress were linear in the strain, so the stresses give no reliable elastic constants. That can happen where a strain lets an open shell's orbitals or spins settle into another state, or where the crystal is near an instability."}, {"methods": ["small strains in a hybrid, on r²SCAN0 in our DFT code"], "why": "It ran, and gave no value of this that we count. Its report says: There are no reliable elastic constants in r²SCAN0. A strained cell lies 1.6 meV per atom lower than it would if its stress were linear in the strain, so the stresses give no reliable elastic constants. That can happen where a strain lets an open shell's orbitals or spins settle into another state, or where the crystal is near an instability."}, {"methods": ["AFQMC on the volume, on r²SCAN in our DFT code"], "why": "Our set-up doesn't run it: As it's set up here, AFQMC walks closed shells at one k-point, so it takes only an insulator without moments, and this crystal isn't one."}], "notes_on_the_results": {"notes_on_several_methods": [{"methods": ["B3LYP", "HSE06", "HSE06+D3", "HSEsol", "r²SCANh"], "note": "r²SCAN has next to no gap there, so that correction is rough."}]}}